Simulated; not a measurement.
{"formula": "AlAs", "space_group": "F-43m", "property": "optical phonons", "units": {"highest phonon at Γ without LO–TO splitting": "cm⁻¹"}, "notes": ["A measured frequency includes anharmonicity, which a harmonic one leaves out, and a mode that the measurement doesn't see can lie higher.", "The starting structure is a measured one from the Crystallography Open Database, with 2 atoms in the primitive cell.", "A method without structure_from relaxed the crystal itself. Its time sums all of its runs on this crystal, with any search of magnetic orders. A method with structure_from starts from that ground state, whose runs its time leaves out, and so does one with relaxed_again_from, which then relaxes the crystal by its own method. Runs on elements and free atoms, which many crystals share, are mostly left out too. Machines differ, so like runs' times can differ severalfold. K-points are counted before symmetry."], "measured": [{"quantity": "highest zone-centre phonon that isn't an LO mode", "value": 361, "conditions": "by Raman scattering, on a film", "source": "Lin et al., Solid State Communications, 1998"}], "calculated": {"learned potentials": [{"method": "PET-MAD, harmonic, on a structure that the potential relaxed and DFT didn't", "program": "the learned potential PET-MAD", "relaxed_again_from": "r²SCAN", "calculation": "harmonic phonons in a learned potential", "values": {"highest phonon at Γ without LO–TO splitting": 353}, "minus_measured": {"highest phonon at Γ without LO–TO splitting": -8}, "vCPU_hours": 0.022, "longest_run": "phonopy, phonon spectrum and thermal properties from given force constants (2 atoms): 1 s on 4 vCPUs (AMD EPYC)"}, {"method": "PET-OMAD, harmonic, on a structure that the potential relaxed and DFT didn't", "program": "the learned potential PET-OMAD", "relaxed_again_from": "r²SCAN", "calculation": "harmonic phonons in a learned potential", "values": {"highest phonon at Γ without LO–TO splitting": 350}, "minus_measured": {"highest phonon at Γ without LO–TO splitting": -11}, "vCPU_hours": 0.018, "longest_run": "phonopy, phonon spectrum and thermal properties from given force constants (2 atoms): 2 s on 4 vCPUs (AMD EPYC)"}, {"method": "PET-OMat, harmonic, on a structure that the potential relaxed and DFT didn't", "program": "the learned potential PET-OMat", "relaxed_again_from": "r²SCAN", "calculation": "harmonic phonons in a learned potential", "values": {"highest phonon at Γ without LO–TO splitting": 348}, "minus_measured": {"highest phonon at Γ without LO–TO splitting": -13}, "vCPU_hours": 0.019, "longest_run": "phonopy, phonon spectrum and thermal properties from given force constants (2 atoms): 2 s on 4 vCPUs (AMD EPYC)"}], "the local density approximation": [{"method": "LDA", "program": "our DFT code", "structure_from": "LDA", "calculation": "lattice dynamics at Γ", "values": {"highest phonon at Γ without LO–TO splitting": 358}, "minus_measured": {"highest phonon at Γ without LO–TO splitting": -3}, "vCPU_hours": 0.0033, "longest_run": "Our DFT code, LDA DFPT Γ-point phonons with their ground state (2 atoms, 7×7×7 k-mesh): 3 s on 4 vCPUs (Intel Xeon)"}], "GGAs": [{"method": "AM05", "program": "VASP 6.6.1", "structure_from": "AM05", "calculation": "lattice dynamics at Γ", "values": {"highest phonon at Γ without LO–TO splitting": 351}, "minus_measured": {"highest phonon at Γ without LO–TO splitting": -10}}, {"method": "BLYP", "program": "our DFT code", "structure_from": "BLYP", "calculation": "lattice dynamics at Γ", "values": {"highest phonon at Γ without LO–TO splitting": 333}, "minus_measured": {"highest phonon at Γ without LO–TO splitting": -28}, "vCPU_hours": 0.0033, "longest_run": "Our DFT code, BLYP DFPT Γ-point phonons with their ground state (2 atoms, 7×7×7 k-mesh): 3 s on 4 vCPUs (Intel Xeon)"}, {"method": "PBE", "program": "our DFT code", "structure_from": "PBE", "calculation": "lattice dynamics at Γ", "values": {"highest phonon at Γ without LO–TO splitting": 346}, "minus_measured": {"highest phonon at Γ without LO–TO splitting": -15}, "vCPU_hours": 0.012, "longest_run": "Our DFT code, PBE DFPT Γ-point phonons with their ground state (2 atoms, 7×7×7 k-mesh): 11 s on 4 vCPUs (Intel Xeon)"}, {"method": "PBEsol", "program": "our DFT code", "structure_from": "PBEsol", "calculation": "lattice dynamics at Γ", "values": {"highest phonon at Γ without LO–TO splitting": 353}, "minus_measured": {"highest phonon at Γ without LO–TO splitting": -8}, "vCPU_hours": 0.0056, "longest_run": "Our DFT code, PBEsol DFPT Γ-point phonons with their ground state (2 atoms, 7×7×7 k-mesh): 5 s on 4 vCPUs (Intel Xeon)"}, {"method": "revPBE", "program": "our DFT code", "structure_from": "revPBE", "calculation": "lattice dynamics at Γ", "values": {"highest phonon at Γ without LO–TO splitting": 341}, "minus_measured": {"highest phonon at Γ without LO–TO splitting": -20}, "vCPU_hours": 0.0033, "longest_run": "Our DFT code, revPBE DFPT Γ-point phonons with their ground state (2 atoms, 7×7×7 k-mesh): 3 s on 4 vCPUs (Intel Xeon)"}, {"method": "RPBE", "program": "our DFT code", "structure_from": "RPBE", "calculation": "lattice dynamics at Γ", "values": {"highest phonon at Γ without LO–TO splitting": 340}, "minus_measured": {"highest phonon at Γ without LO–TO splitting": -21}, "vCPU_hours": 0.0033, "longest_run": "Our DFT code, RPBE DFPT Γ-point phonons with their ground state (2 atoms, 7×7×7 k-mesh): 3 s on 4 vCPUs (Intel Xeon)"}], "GGAs with dispersion forces": [{"method": "BEEF-vdW", "program": "VASP 6.6.1", "structure_from": "BEEF-vdW", "calculation": "lattice dynamics at Γ", "values": {"highest phonon at Γ without LO–TO splitting": 346}, "minus_measured": {"highest phonon at Γ without LO–TO splitting": -15}}, {"method": "optB86b-vdW", "program": "VASP 6.6.1", "structure_from": "optB86b-vdW", "calculation": "lattice dynamics at Γ", "values": {"highest phonon at Γ without LO–TO splitting": 351}, "minus_measured": {"highest phonon at Γ without LO–TO splitting": -10}}, {"method": "optB88-vdW", "program": "VASP 6.6.1", "structure_from": "optB88-vdW", "calculation": "lattice dynamics at Γ", "values": {"highest phonon at Γ without LO–TO splitting": 348}, "minus_measured": {"highest phonon at Γ without LO–TO splitting": -13}}, {"method": "PBE+D3", "program": "our DFT code", "structure_from": "PBE+D3", "calculation": "lattice dynamics at Γ", "values": {"highest phonon at Γ without LO–TO splitting": 359}, "minus_measured": {"highest phonon at Γ without LO–TO splitting": -2}, "vCPU_hours": 0.0078, "longest_run": "Our DFT code, PBE+D3 DFPT Γ-point phonons with their ground state (2 atoms, 7×7×7 k-mesh): 7 s on 4 vCPUs (Intel Xeon)"}, {"method": "rev-vdW-DF2", "program": "VASP 6.6.1", "structure_from": "rev-vdW-DF2", "calculation": "lattice dynamics at Γ", "values": {"highest phonon at Γ without LO–TO splitting": 349}, "minus_measured": {"highest phonon at Γ without LO–TO splitting": -12}}, {"method": "revPBE+D3", "program": "our DFT code", "structure_from": "revPBE+D3", "calculation": "lattice dynamics at Γ", "values": {"highest phonon at Γ without LO–TO splitting": 367}, "minus_measured": {"highest phonon at Γ without LO–TO splitting": 6}, "vCPU_hours": 0.0022, "longest_run": "Our DFT code, revPBE+D3 DFPT Γ-point phonons with their ground state (2 atoms, 7×7×7 k-mesh): 2 s on 4 vCPUs (Intel Xeon)"}, {"method": "rVV10", "program": "VASP 6.6.1", "structure_from": "rVV10", "calculation": "lattice dynamics at Γ", "values": {"highest phonon at Γ without LO–TO splitting": 341}, "minus_measured": {"highest phonon at Γ without LO–TO splitting": -20}}, {"method": "vdW-DF-cx", "program": "VASP 6.6.1", "structure_from": "vdW-DF-cx", "calculation": "lattice dynamics at Γ", "values": {"highest phonon at Γ without LO–TO splitting": 352}, "minus_measured": {"highest phonon at Γ without LO–TO splitting": -9}}, {"method": "vdW-DF2", "program": "VASP 6.6.1", "structure_from": "vdW-DF2", "calculation": "lattice dynamics at Γ", "values": {"highest phonon at Γ without LO–TO splitting": 329}, "minus_measured": {"highest phonon at Γ without LO–TO splitting": -32}}, {"method": "vdW-DF3-opt2", "program": "VASP 6.6.1", "structure_from": "vdW-DF3-opt2", "calculation": "lattice dynamics at Γ", "values": {"highest phonon at Γ without LO–TO splitting": 350}, "minus_measured": {"highest phonon at Γ without LO–TO splitting": -11}}], "meta-GGAs": [{"method": "LAK", "program": "VASP 6.6.1", "structure_from": "LAK", "calculation": "lattice dynamics at Γ", "values": {"highest phonon at Γ without LO–TO splitting": 362}, "minus_measured": {"highest phonon at Γ without LO–TO splitting": 1}}, {"method": "MS2", "program": "VASP 6.6.1", "structure_from": "MS2", "calculation": "lattice dynamics at Γ", "values": {"highest phonon at Γ without LO–TO splitting": 366}, "minus_measured": {"highest phonon at Γ without LO–TO splitting": 5}}, {"method": "OFR2", "program": "VASP 6.6.1", "structure_from": "OFR2", "calculation": "lattice dynamics at Γ", "values": {"highest phonon at Γ without LO–TO splitting": 356}, "minus_measured": {"highest phonon at Γ without LO–TO splitting": -5}}, {"method": "revTPSS", "program": "VASP 6.6.1", "structure_from": "revTPSS", "calculation": "lattice dynamics at Γ", "values": {"highest phonon at Γ without LO–TO splitting": 351}, "minus_measured": {"highest phonon at Γ without LO–TO splitting": -10}}, {"method": "r²SCAN", "program": "our DFT code", "structure_from": "r²SCAN", "calculation": "lattice dynamics at Γ", "values": {"highest phonon at Γ without LO–TO splitting": 358}, "minus_measured": {"highest phonon at Γ without LO–TO splitting": -3}, "vCPU_hours": 0.0089, "longest_run": "Our DFT code, r²SCAN DFPT Γ-point phonons with their ground state (2 atoms, 7×7×7 k-mesh): 8 s on 4 vCPUs (Intel Xeon)"}, {"method": "r²SCAN+D3", "program": "our DFT code", "structure_from": "r²SCAN+D3", "calculation": "lattice dynamics at Γ", "values": {"highest phonon at Γ without LO–TO splitting": 363}, "minus_measured": {"highest phonon at Γ without LO–TO splitting": 2}, "vCPU_hours": 0.01, "longest_run": "Our DFT code, r²SCAN+D3 DFPT Γ-point phonons with their ground state (2 atoms, 7×7×7 k-mesh): 9 s on 4 vCPUs (Intel Xeon)"}, {"method": "r²SCAN+D4", "program": "our DFT code", "structure_from": "r²SCAN+D4", "calculation": "lattice dynamics at Γ", "values": {"highest phonon at Γ without LO–TO splitting": 362}, "minus_measured": {"highest phonon at Γ without LO–TO splitting": 1}, "vCPU_hours": 0.0056, "longest_run": "Our DFT code, r²SCAN+D4 finite-difference Γ-point phonons with their ground state (2 atoms, 7×7×7 k-mesh): 5 s on 4 vCPUs (Intel Xeon)"}, {"method": "r²SCAN+rVV10", "program": "our DFT code", "structure_from": "r²SCAN+rVV10", "calculation": "lattice dynamics at Γ", "values": {"highest phonon at Γ without LO–TO splitting": 360}, "minus_measured": {"highest phonon at Γ without LO–TO splitting": -1}, "vCPU_hours": 0.024, "longest_run": "Our DFT code, r²SCAN+rVV10 finite-difference Γ-point phonons with their ground state (2 atoms, 7×7×7 k-mesh): 22 s on 4 vCPUs (Intel Xeon)"}, {"method": "r²SCAN-L", "program": "VASP 6.6.1", "structure_from": "r²SCAN-L", "calculation": "lattice dynamics at Γ", "values": {"highest phonon at Γ without LO–TO splitting": 354}, "minus_measured": {"highest phonon at Γ without LO–TO splitting": -7}}, {"method": "SCAN", "program": "VASP 6.6.1", "structure_from": "SCAN", "calculation": "lattice dynamics at Γ", "values": {"highest phonon at Γ without LO–TO splitting": 361}, "minus_measured": {"highest phonon at Γ without LO–TO splitting": 0}}], "hybrid functionals": [{"method": "B3LYP", "program": "our DFT code", "structure_from": "B3LYP", "calculation": "lattice dynamics at Γ", "values": {"highest phonon at Γ without LO–TO splitting": 351}, "minus_measured": {"highest phonon at Γ without LO–TO splitting": -10}, "vCPU_hours": 0.12, "longest_run": "Our DFT code, B3LYP DFPT Γ-point phonons with their ground state (2 atoms, 7×7×7 k-mesh): 27 s on 16 vCPUs (Intel Xeon)"}, {"method": "HSE06", "program": "our DFT code", "structure_from": "HSE06", "calculation": "lattice dynamics at Γ", "values": {"highest phonon at Γ without LO–TO splitting": 361}, "minus_measured": {"highest phonon at Γ without LO–TO splitting": 0}, "vCPU_hours": 0.12, "longest_run": "Our DFT code, HSE06 DFPT Γ-point phonons with their ground state (2 atoms, 7×7×7 k-mesh): 27 s on 16 vCPUs (Intel Xeon)"}, {"method": "HSE06+D3", "program": "our DFT code", "structure_from": "HSE06+D3", "calculation": "lattice dynamics at Γ", "values": {"highest phonon at Γ without LO–TO splitting": 376}, "minus_measured": {"highest phonon at Γ without LO–TO splitting": 15}, "vCPU_hours": 0.12, "longest_run": "Our DFT code, HSE06+D3 DFPT Γ-point phonons with their ground state (2 atoms, 7×7×7 k-mesh): 27 s on 16 vCPUs (Intel Xeon)"}, {"method": "HSEsol", "program": "our DFT code", "structure_from": "HSEsol", "calculation": "lattice dynamics at Γ", "values": {"highest phonon at Γ without LO–TO splitting": 365}, "minus_measured": {"highest phonon at Γ without LO–TO splitting": 4}, "vCPU_hours": 0.13, "longest_run": "Our DFT code, HSEsol DFPT Γ-point phonons with their ground state (2 atoms, 7×7×7 k-mesh): 29 s on 16 vCPUs (Intel Xeon)"}, {"method": "PBE0", "program": "our DFT code", "structure_from": "PBE0", "calculation": "lattice dynamics at Γ", "values": {"highest phonon at Γ without LO–TO splitting": 362}, "minus_measured": {"highest phonon at Γ without LO–TO splitting": 1}, "vCPU_hours": 0.11, "longest_run": "Our DFT code, PBE0 DFPT Γ-point phonons with their ground state (2 atoms, 7×7×7 k-mesh): 25 s on 16 vCPUs (Intel Xeon)"}, {"method": "r²SCAN0", "program": "our DFT code", "structure_from": "r²SCAN0", "calculation": "lattice dynamics at Γ", "values": {"highest phonon at Γ without LO–TO splitting": 367}, "minus_measured": {"highest phonon at Γ without LO–TO splitting": 6}, "vCPU_hours": 0.16, "longest_run": "Our DFT code, r²SCAN0 DFPT Γ-point phonons with their ground state (2 atoms, 7×7×7 k-mesh): 36 s on 16 vCPUs (Intel Xeon)"}, {"method": "r²SCANh", "program": "our DFT code", "structure_from": "r²SCANh", "calculation": "lattice dynamics at Γ", "values": {"highest phonon at Γ without LO–TO splitting": 361}, "minus_measured": {"highest phonon at Γ without LO–TO splitting": 0}, "vCPU_hours": 0.23, "longest_run": "Our DFT code, r²SCANh DFPT Γ-point phonons with their ground state (2 atoms, 7×7×7 k-mesh): 51 s on 16 vCPUs (Intel Xeon)"}]}}